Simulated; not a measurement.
{"formula": "SmS", "space_group": "Fm-3m", "property": "stiffness", "units": {"bulk modulus": "GPa"}, "notes": ["Crystals usually soften as they warm, so a modulus that is measured at room temperature tends to lie below the true one at 0 K.", "The starting structure is a measured one from the Crystallography Open Database, with 2 atoms in the primitive cell.", "Our PAW files hold the 4f electrons of Sm in the core, as those of a trivalent ion, so its 4f moments and levels are left out unless a method treats that shell by name. The crystal may really hold Sm²⁺, and values for the trivalent ion would then be far off through no fault of the functionals.", "A method without structure_from relaxed the crystal itself. Its time sums all of its runs on this crystal, with any search of magnetic orders. A method with structure_from starts from that ground state, whose runs its time leaves out, and so does one with relaxed_again_from, which then relaxes the crystal by its own method. Runs on elements and free atoms, which many crystals share, are mostly left out too. Machines differ, so like runs' times can differ severalfold. K-points are counted before symmetry."], "notes_on_several_methods": [{"methods": ["B3LYP", "PBE0", "r²SCAN0", "r²SCANh"], "note": "With unscreened exchange a metal's shear constants may be further off."}], "caution": "Some of these results are doubtful; see the notes after them.", "measured": [{"quantity": "bulk modulus", "value": 47.6, "conditions": "give or take 5, in the semiconducting phase, with divalent samarium", "source": "quoted by Svane et al., arXiv:cond-mat/0407349, 2004"}], "calculated": {"learned potentials": [{"method": "PET-OMat, Reuss's bound at 300 K, on a structure that the potential relaxed and DFT didn't", "program": "the learned potential PET-OMat", "relaxed_again_from": "r²SCAN+rVV10", "calculation": "quasi-harmonic phonons in a learned potential", "values": {"bulk modulus": 84.9}, "details": {"bulk modulus": "and 89.2 at 0 K without vibrations"}, "minus_measured": {"bulk modulus": 37.3}, "vCPU_hours": 0.042, "longest_run": "The learned potential PET-OMat, relaxation, and quasi-harmonic phonons in supercells (2-atom unit cell): 24 s on 4 vCPUs (AMD EPYC)"}], "the local density approximation": [], "GGAs": [], "GGAs with dispersion forces": [], "meta-GGAs": [], "hybrid functionals": []}, "without_a_value": [{"methods": ["AFQMC on the volume"], "why": "Our set-up doesn't run it: AFQMC isn't set up for Sm, for want of an atomic dataset with which its Hartree–Fock and RPA parts are known to be sound."}, {"methods": ["quasi-harmonic phonons in a learned potential (potential: PET-MAD)"]}, {"methods": ["quasi-harmonic phonons in a learned potential (potential: PET-OMAD)"]}, {"methods": ["the RPA on the bulk modulus"], "why": "Our set-up doesn't run it: This tool takes no Sm. With the 4f shell frozen, as it is here, the RPA favoured denser crystals of Pr to Sm too much in our tests, by 40 to 110 meV per atom between volumes 22% apart."}], "notes_on_the_results": {"notes_on_several_methods": [{"methods": ["B3LYP", "HSE06", "HSE06+D3", "HSEsol", "PBE0", "r²SCAN0", "r²SCANh"], "note": "r²SCAN has next to no gap there, so that correction is rough."}]}}